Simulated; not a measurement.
{"formula": "Lu5Ge3", "space_group": "P6_3/mcm", "property": "formation and cohesive energy", "units": {"formation energy": "eV per atom", "cohesive energy": "eV per atom"}, "notes": ["A measured enthalpy of formation is usually for about 298 K, and from the elements in their standard states. It includes zero-point motion and the heat that the compound and its elements take up from 0 K, which a calculated formation energy leaves out.", "The starting structure is a calculated one from the Materials Project, with 16 atoms in the primitive cell.", "A method without structure_from relaxed the crystal itself. Its time sums all of its runs on this crystal, with any search of magnetic orders. A method with structure_from starts from that ground state, whose runs its time leaves out, and so does one with relaxed_again_from, which then relaxes the crystal by its own method. Runs on elements and free atoms, which many crystals share, are mostly left out too. Machines differ, so like runs' times can differ severalfold. K-points are counted before symmetry."], "measured": [{"quantity": "enthalpy of formation", "value": -0.965, "conditions": "give or take 0.023, at 298 K, taken here to be of the form with space group P6_3/mcm", "source": "quoted by a paper on the web site new-compnano.kpi.ua"}, {"quantity": "cohesive energy", "value": 5.18, "conditions": "as an enthalpy, which we made from the first enthalpy of formation above and the elements' measured enthalpies of atomisation at 298 K", "source": "for the elements, Li, A Compendium of Geochemistry, 2000, Table I-2, mostly from the NBS tables of 1982; Cox et al., CODATA Key Values for Thermodynamics, 1989", "remark": "Vibrations, and the free atoms' spin–orbit coupling, usually put such a value below the cohesive energy that is calculated without them, most of all with light or with heavy elements."}], "calculated": {"learned potentials": [{"method": "MACE-MPA-0 (a learned potential that was trained on PBE), at its own relaxed structure and not DFT's", "program": "UPET 0.3.1; MACE 0.3.16; ASE 3.30", "values": {"formation energy": -0.805}, "minus_measured": {"formation energy": 0.16}, "vCPU_hours": 0.29, "longest_run": "The learned potentials MACE-MPA-0, PET-MAD, PET-OMat and PET-OMATPES, relaxation in each (32 atoms): 48 s on 4 vCPUs (AMD EPYC)", "time_is_shared_with": ["PET-MAD", "PET-OMATPES", "PET-OMat"]}, {"method": "PET-MAD (a learned potential that was trained on r²SCAN), at its own relaxed structure and not DFT's", "program": "UPET 0.3.1; MACE 0.3.16; ASE 3.30", "values": {"formation energy": -0.837}, "minus_measured": {"formation energy": 0.128}, "vCPU_hours": 0.29, "longest_run": "The learned potentials MACE-MPA-0, PET-MAD, PET-OMat and PET-OMATPES, relaxation in each (32 atoms): 48 s on 4 vCPUs (AMD EPYC)", "time_is_shared_with": ["PET-OMATPES", "PET-OMat", "MACE-MPA-0"]}, {"method": "PET-OMat (a learned potential that was trained on PBE), at its own relaxed structure and not DFT's", "program": "UPET 0.3.1; MACE 0.3.16; ASE 3.30", "values": {"formation energy": -0.793}, "minus_measured": {"formation energy": 0.172}, "vCPU_hours": 0.29, "longest_run": "The learned potentials MACE-MPA-0, PET-MAD, PET-OMat and PET-OMATPES, relaxation in each (32 atoms): 48 s on 4 vCPUs (AMD EPYC)", "time_is_shared_with": ["PET-MAD", "PET-OMATPES", "MACE-MPA-0"]}, {"method": "PET-OMATPES (a learned potential that was trained on r²SCAN), at its own relaxed structure and not DFT's", "program": "UPET 0.3.1; MACE 0.3.16; ASE 3.30", "values": {"formation energy": -0.901}, "minus_measured": {"formation energy": 0.064}, "vCPU_hours": 0.29, "longest_run": "The learned potentials MACE-MPA-0, PET-MAD, PET-OMat and PET-OMATPES, relaxation in each (32 atoms): 48 s on 4 vCPUs (AMD EPYC)", "time_is_shared_with": ["PET-MAD", "PET-OMat", "MACE-MPA-0"]}], "the local density approximation": [{"method": "LDA", "program": "our DFT code", "notes": ["Its PAW files were made for PBE, and in tests two programs' LDA formation energies typically differed by 0.01 eV per atom, and by 0.02 in oxides."], "values": {"formation energy": -0.833}, "minus_measured": {"formation energy": 0.132}, "vCPU_hours": 0.33, "longest_run": "Our DFT code, LDA single point with band energies (16 atoms, 175 k-points, bands at 78 k-points): 28 s on 16 vCPUs (Intel Xeon)"}], "GGAs": [{"method": "AM05", "program": "VASP 6.6.1", "values": {"formation energy": -0.811}, "minus_measured": {"formation energy": 0.154}}, {"method": "BLYP", "program": "our DFT code", "values": {"formation energy": -0.684}, "minus_measured": {"formation energy": 0.281}, "vCPU_hours": 0.64, "longest_run": "Our DFT code, BLYP single point (16 atoms, 150 k-points, spin-polarised, light settings): 32 s on 4 vCPUs (AMD EPYC)"}, {"method": "PBE", "program": "VASP 6.6.1", "values": {"formation energy": -0.77}, "minus_measured": {"formation energy": 0.195}}, {"method": "PBE", "program": "our DFT code", "values": {"formation energy": -0.771}, "minus_measured": {"formation energy": 0.194}, "vCPU_hours": 0.3, "longest_run": "Our DFT code, PBE single point (16 atoms, 150 k-points, spin-polarised, light settings): 25 s on 4 vCPUs (AMD EPYC)"}, {"method": "PBEsol", "program": "our DFT code", "values": {"formation energy": -0.825}, "minus_measured": {"formation energy": 0.14}, "vCPU_hours": 0.26, "longest_run": "Our DFT code, PBEsol relaxation (16 atoms, 150 k-points, 5 steps): 22 s on 16 vCPUs (Intel Xeon)"}, {"method": "PBEsol", "program": "VASP 6.6.1", "values": {"formation energy": -0.822}, "minus_measured": {"formation energy": 0.143}}, {"method": "revPBE", "program": "our DFT code", "values": {"formation energy": -0.752}, "minus_measured": {"formation energy": 0.213}, "vCPU_hours": 0.31, "longest_run": "Our DFT code, revPBE single point (16 atoms, 150 k-points, spin-polarised, light settings): 25 s on 4 vCPUs (AMD EPYC)"}, {"method": "RPBE", "program": "our DFT code", "values": {"formation energy": -0.744}, "minus_measured": {"formation energy": 0.221}, "vCPU_hours": 0.26, "longest_run": "Our DFT code, RPBE single point (16 atoms, 150 k-points, spin-polarised, light settings): 24 s on 4 vCPUs (AMD EPYC)"}], "GGAs with dispersion forces": [{"method": "BEEF-vdW", "program": "VASP 6.6.1", "values": {"formation energy": -0.736}, "minus_measured": {"formation energy": 0.229}}, {"method": "optB86b-vdW", "program": "VASP 6.6.1", "values": {"formation energy": -0.813}, "minus_measured": {"formation energy": 0.152}}, {"method": "optB88-vdW", "program": "VASP 6.6.1", "values": {"formation energy": -0.788}, "minus_measured": {"formation energy": 0.177}}, {"method": "PBE+D3", "program": "our DFT code", "values": {"formation energy": -0.828}, "minus_measured": {"formation energy": 0.137}, "vCPU_hours": 0.36, "longest_run": "Our DFT code, PBE+D3 single point with band energies (16 atoms, 175 k-points, bands at 78 k-points): 31 s on 16 vCPUs (Intel Xeon)"}, {"method": "rev-vdW-DF2", "program": "VASP 6.6.1", "values": {"formation energy": -0.797}, "minus_measured": {"formation energy": 0.168}}, {"method": "revPBE+D3", "program": "our DFT code", "values": {"formation energy": -0.857}, "minus_measured": {"formation energy": 0.108}, "vCPU_hours": 0.73, "longest_run": "Our DFT code, revPBE+D3 single point (32 atoms, 75 k-points, spin-polarised, light settings): 54 s on 16 vCPUs (Intel Xeon)"}, {"method": "rVV10", "program": "VASP 6.6.1", "values": {"formation energy": -0.714}, "minus_measured": {"formation energy": 0.251}}, {"method": "vdW-DF-cx", "program": "VASP 6.6.1", "values": {"formation energy": -0.833}, "minus_measured": {"formation energy": 0.132}}, {"method": "vdW-DF2", "program": "VASP 6.6.1", "values": {"formation energy": -0.619}, "minus_measured": {"formation energy": 0.346}}, {"method": "vdW-DF3-opt2", "program": "VASP 6.6.1", "values": {"formation energy": -0.799}, "minus_measured": {"formation energy": 0.166}}, {"method": "BEEF-vdW, with its ensemble's spread", "program": "VASP 6.6.1", "relaxed_again_from": "r²SCAN", "uncertainty_of_the_calculation": {"formation energy": 0.11}, "values": {"formation energy": -0.736}, "minus_measured": {"formation energy": 0.229}}], "meta-GGAs": [{"method": "LAK", "program": "VASP 6.6.1", "notes": ["Its formation energy is from hcp Lu (space group P6_3/mmc, ferromagnetic in LAK, unlike the real metal) and Ge (space group Fd-3m)."], "values": {"formation energy": -0.753}, "minus_measured": {"formation energy": 0.212}}, {"method": "MS2", "program": "VASP 6.6.1", "values": {"formation energy": -0.815}, "minus_measured": {"formation energy": 0.15}}, {"method": "OFR2", "program": "VASP 6.6.1", "notes": ["In our tests this functional took one or more elements, which it isn't run on, to energies that seem too low by over 0.1 eV per atom. A compound could do the same."], "values": {"formation energy": -0.841}, "minus_measured": {"formation energy": 0.124}}, {"method": "r²SCAN", "program": "our DFT code", "notes": ["Its formation energy is from hcp Lu (space group P6_3/mmc, ferromagnetic in r²SCAN, unlike the real metal; the moments lower it by about 25 meV per atom) and Ge (space group Fd-3m)."], "values": {"formation energy": -0.871, "cohesive energy": 5.03}, "minus_measured": {"formation energy": 0.094, "cohesive energy": -0.15}, "vCPU_hours": 0.79, "longest_run": "Our DFT code, r²SCAN single point (32 atoms, 75 k-points, spin-polarised, light settings): 1.8 min on 4 vCPUs (AMD EPYC)"}, {"method": "r²SCAN", "program": "VASP 6.6.1", "notes": ["Its formation energy is from hcp Lu (space group P6_3/mmc, ferromagnetic in r²SCAN, unlike the real metal; the moments lower it by about 25 meV per atom) and Ge (space group Fd-3m)."], "values": {"formation energy": -0.869, "cohesive energy": 5.01}, "minus_measured": {"formation energy": 0.096, "cohesive energy": -0.17}}, {"method": "r²SCAN", "program": "ABINIT 10.8.3", "values": {"formation energy": -0.875}, "minus_measured": {"formation energy": 0.09}}, {"method": "r²SCAN+D3", "program": "our DFT code", "notes": ["Its formation energy is from hcp Lu (space group P6_3/mmc, ferromagnetic in r²SCAN+D3, unlike the real metal; the moments lower it by about 25 meV per atom) and Ge (space group Fd-3m)."], "values": {"formation energy": -0.899}, "minus_measured": {"formation energy": 0.066}, "vCPU_hours": 0.86, "longest_run": "Our DFT code, r²SCAN+D3 single point (32 atoms, 75 k-points, spin-polarised, light settings): 50 s on 16 vCPUs (AMD EPYC)"}, {"method": "r²SCAN+D4", "program": "our DFT code", "notes": ["Its formation energy is from hcp Lu (space group P6_3/mmc, ferromagnetic in r²SCAN+D4, unlike the real metal; the moments lower it by about 25 meV per atom) and Ge (space group Fd-3m)."], "values": {"formation energy": -0.881}, "minus_measured": {"formation energy": 0.084}, "vCPU_hours": 1.1, "longest_run": "Our DFT code, r²SCAN+D4 single point with band energies (16 atoms, 175 k-points, bands at 78 k-points): 61 s on 16 vCPUs (Intel Xeon)"}, {"method": "r²SCAN+rVV10", "program": "our DFT code", "values": {"formation energy": -0.897, "cohesive energy": 5.29}, "minus_measured": {"formation energy": 0.068, "cohesive energy": 0.11}, "vCPU_hours": 1.2, "longest_run": "Our DFT code, r²SCAN+rVV10 single point (32 atoms, 75 k-points, spin-polarised, light settings): 50 s on 16 vCPUs (Intel Xeon)", "notes_on_the_results": {"notes": ["Its formation energy is from hcp Lu (space group P6_3/mmc, ferromagnetic in r²SCAN+rVV10, unlike the real metal; the moments lower it by about 25 meV per atom) and Ge (space group Fd-3m)."]}}, {"method": "SCAN", "program": "VASP 6.6.1", "notes": ["Its formation energy is from hcp Lu (space group P6_3/mmc, ferromagnetic in SCAN, unlike the real metal) and Ge (space group Fd-3m)."], "values": {"formation energy": -0.84}, "minus_measured": {"formation energy": 0.125}}], "hybrid functionals": [{"method": "B3LYP", "program": "our DFT code", "values": {"formation energy": -0.797}, "minus_measured": {"formation energy": 0.168}, "vCPU_hours": 4.2, "longest_run": "Our DFT code, B3LYP relaxation (16 atoms, 36 k-points, 5 steps): 6.5 min on 32 vCPUs (Intel Xeon)", "notes_on_the_results": {"notes": ["Its formation energy is from hcp Lu (space group P6_3/mmc, ferromagnetic in the lowest state that our search found in B3LYP, unlike the real metal) and Ge (space group Fd-3m)."]}}, {"method": "HSE06", "program": "our DFT code", "notes": ["Its formation energy is from hcp Lu (space group P6_3/mmc, ferromagnetic in the lowest state that our search found in HSE06, unlike the real metal; the moments lower it by about 45 meV per atom) and Ge (space group Fd-3m)."], "values": {"formation energy": -0.86}, "minus_measured": {"formation energy": 0.105}, "vCPU_hours": 3.7, "longest_run": "Our DFT code, HSE06 relaxation (16 atoms, 36 k-points, 5 steps): 5.4 min on 32 vCPUs (Intel Xeon)"}, {"method": "HSE06", "program": "VASP 6.6.1", "notes": ["Its formation energy is from hcp Lu (space group P6_3/mmc, ferromagnetic in the lowest state that our search found in HSE06, unlike the real metal; the moments lower it by about 45 meV per atom) and Ge (space group Fd-3m)."], "values": {"formation energy": -0.851}, "minus_measured": {"formation energy": 0.114}}, {"method": "HSE06+D3", "program": "our DFT code", "values": {"formation energy": -0.952}, "minus_measured": {"formation energy": 0.013}, "vCPU_hours": 4.3, "longest_run": "Our DFT code, HSE06+D3 relaxation (16 atoms, 36 k-points, 6 steps): 12 min on 16 vCPUs (Intel Xeon)", "notes_on_the_results": {"notes": ["Its formation energy is from hcp Lu (space group P6_3/mmc, ferromagnetic in the lowest state that our search found in HSE06+D3, unlike the real metal; the moments lower it by about 45 meV per atom) and Ge (space group Fd-3m)."]}}, {"method": "HSEsol", "program": "our DFT code", "values": {"formation energy": -0.901}, "minus_measured": {"formation energy": 0.064}, "vCPU_hours": 2.3, "longest_run": "Our DFT code, HSEsol relaxation (16 atoms, 36 k-points, 4 steps): 2.8 min on 32 vCPUs (AMD EPYC)", "notes_on_the_results": {"notes": ["Its formation energy is from hcp Lu (space group P6_3/mmc, ferromagnetic in the lowest state that our search found in HSEsol, unlike the real metal) and Ge (space group Fd-3m)."]}}, {"method": "PBE0", "program": "our DFT code", "values": {"formation energy": -0.863}, "minus_measured": {"formation energy": 0.102}, "vCPU_hours": 5.0, "longest_run": "Our DFT code, PBE0 relaxation (16 atoms, 36 k-points, 5 steps): 8.0 min on 32 vCPUs (AMD EPYC)", "notes_on_the_results": {"notes": ["Its formation energy is from hcp Lu (space group P6_3/mmc, ferromagnetic in the lowest state that our search found in PBE0, unlike the real metal) and Ge (space group Fd-3m)."]}}, {"method": "r²SCAN0", "program": "our DFT code", "values": {"formation energy": -0.904}, "minus_measured": {"formation energy": 0.061}, "vCPU_hours": 3.7, "longest_run": "Our DFT code, r²SCAN0 relaxation (16 atoms, 36 k-points, 4 steps): 5.5 min on 32 vCPUs (Intel Xeon)", "notes_on_the_results": {"notes": ["Its formation energy is from hcp Lu (space group P6_3/mmc, ferromagnetic in the lowest state that our search found in r²SCAN0, unlike the real metal) and Ge (space group Fd-3m)."]}}, {"method": "r²SCANh", "program": "our DFT code", "values": {"formation energy": -0.887}, "minus_measured": {"formation energy": 0.078}, "vCPU_hours": 5.6, "longest_run": "Our DFT code, r²SCANh relaxation (16 atoms, 36 k-points, 4 steps): 8.9 min on 32 vCPUs (Intel Xeon)", "notes_on_the_results": {"notes": ["Its formation energy is from hcp Lu (space group P6_3/mmc, ferromagnetic in the lowest state that our search found in r²SCANh, unlike the real metal) and Ge (space group Fd-3m)."]}}]}, "without_a_value": [{"methods": ["revTPSS in VASP"], "why": "Our set-up doesn't run it."}, {"methods": ["r²SCAN-L in VASP"], "why": "Our set-up doesn't run it."}, {"methods": ["AFQMC on cohesion, on r²SCAN in our DFT code"], "why": "Our set-up doesn't run it: This set-up of AFQMC has no energy for a free atom of Lu."}, {"methods": ["diffusion Monte Carlo on cohesion, on r²SCAN in our DFT code"], "why": "Our set-up doesn't run it: This tool has no energy for a free atom of Lu."}, {"methods": ["the RPA on formation and cohesion, on r²SCAN in our DFT code"], "why": "Our set-up doesn't run it: For the cell of this crystal, with 16 atoms in 364 Å³, one of the RPA's runs could outlast the 20 hours on 32 vCPUs that a run is given here. The time also goes by a cell's electrons and its symmetry, and is longer for a metal, a magnet or a narrow gap, which take a finer k-mesh here. That goes by its ground state in r²SCAN, and not by the real crystal."}]}